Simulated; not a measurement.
{"formula": "RhGe", "space_group": "Pnma", "property": "cell", "units": {"volume": "Å³ per atom", "a": "Å", "b": "Å", "c": "Å"}, "notes": ["The measured volume is a single paper's, mostly at room temperature, and other papers' can differ from it by 1 or 2%.", "A calculated cell leaves out zero-point and thermal expansion, unless its method names them.", "The starting structure is a measured one from the Crystallography Open Database, with 8 atoms in the primitive cell.", "A method without structure_from relaxed the crystal itself. Its time sums all of its runs on this crystal, with any search of magnetic orders. A method with structure_from starts from that ground state, whose runs its time leaves out, and so does one with relaxed_again_from, which then relaxes the crystal by its own method. Runs on elements and free atoms, which many crystals share, are mostly left out too. Machines differ, so like runs' times can differ severalfold. K-points are counted before symmetry."], "measured": [{"quantity": "volume", "value": 15.01, "conditions": "at an unlisted temperature", "source": "Wyckoff, Crystal Structures, volume 1, 1963; COD 9008941"}, {"quantity": "a", "value": 5.7, "conditions": "at an unlisted temperature", "source": "Wyckoff, Crystal Structures, volume 1, 1963; COD 9008941"}, {"quantity": "b", "value": 3.25, "conditions": "at an unlisted temperature", "source": "Wyckoff, Crystal Structures, volume 1, 1963; COD 9008941"}, {"quantity": "c", "value": 6.48, "conditions": "at an unlisted temperature", "source": "Wyckoff, Crystal Structures, volume 1, 1963; COD 9008941"}], "calculated": {"learned potentials": [{"method": "MACE-MPA-0 (a learned potential that was trained on PBE), at its own relaxed structure and not DFT's", "program": "UPET 0.3.1; MACE 0.3.16; ASE 3.30", "calculation": "a look by learned potentials", "values": {"volume": 15.47}, "minus_measured": {"volume": 0.46}, "vCPU_hours": 0.43, "longest_run": "The learned potentials MACE-MPA-0, PET-MAD, PET-OMat and PET-OMATPES, relaxation in each (78 atoms): 62 s on 4 vCPUs (AMD EPYC)", "time_is_shared_with": ["PET-MAD", "PET-OMATPES", "PET-OMat"]}, {"method": "PET-MAD (a learned potential that was trained on r²SCAN), at its own relaxed structure and not DFT's", "program": "UPET 0.3.1; MACE 0.3.16; ASE 3.30", "calculation": "a look by learned potentials", "values": {"volume": 15.28}, "minus_measured": {"volume": 0.27}, "vCPU_hours": 0.43, "longest_run": "The learned potentials MACE-MPA-0, PET-MAD, PET-OMat and PET-OMATPES, relaxation in each (78 atoms): 62 s on 4 vCPUs (AMD EPYC)", "time_is_shared_with": ["PET-OMATPES", "PET-OMat", "MACE-MPA-0"]}, {"method": "PET-OMat (a learned potential that was trained on PBE), at its own relaxed structure and not DFT's", "program": "UPET 0.3.1; MACE 0.3.16; ASE 3.30", "calculation": "a look by learned potentials", "values": {"volume": 15.52}, "minus_measured": {"volume": 0.51}, "vCPU_hours": 0.43, "longest_run": "The learned potentials MACE-MPA-0, PET-MAD, PET-OMat and PET-OMATPES, relaxation in each (78 atoms): 62 s on 4 vCPUs (AMD EPYC)", "time_is_shared_with": ["PET-MAD", "PET-OMATPES", "MACE-MPA-0"]}, {"method": "PET-OMATPES (a learned potential that was trained on r²SCAN), at its own relaxed structure and not DFT's", "program": "UPET 0.3.1; MACE 0.3.16; ASE 3.30", "calculation": "a look by learned potentials", "values": {"volume": 15.08}, "minus_measured": {"volume": 0.07}, "vCPU_hours": 0.43, "longest_run": "The learned potentials MACE-MPA-0, PET-MAD, PET-OMat and PET-OMATPES, relaxation in each (78 atoms): 62 s on 4 vCPUs (AMD EPYC)", "time_is_shared_with": ["PET-MAD", "PET-OMat", "MACE-MPA-0"]}], "the local density approximation": [{"method": "LDA", "program": "our DFT code", "values": {"volume": 14.54, "a": 5.607, "b": 3.261, "c": 6.36}, "minus_measured": {"volume": -0.47, "a": -0.093, "b": 0.011, "c": -0.12}, "volume_above_measured_percent": -3.1, "vCPU_hours": 0.13, "longest_run": "Our DFT code, LDA relaxation (8 atoms, 320 k-points, 7 steps): 35 s on 4 vCPUs (Intel Xeon)"}], "GGAs": [{"method": "AM05", "program": "VASP 6.6.1", "values": {"volume": 14.71, "a": 5.664, "b": 3.223, "c": 6.447}, "minus_measured": {"volume": -0.3, "a": -0.036, "b": -0.027, "c": -0.033}, "volume_above_measured_percent": -1.9}, {"method": "BLYP", "program": "our DFT code", "values": {"volume": 16.74, "a": 5.715, "b": 3.641, "c": 6.438}, "minus_measured": {"volume": 1.73, "a": 0.015, "b": 0.391, "c": -0.042}, "volume_above_measured_percent": 11.6, "vCPU_hours": 0.15, "longest_run": "Our DFT code, BLYP relaxation (8 atoms, 320 k-points, 8 steps): 42 s on 4 vCPUs (Intel Xeon)"}, {"method": "PBE", "program": "VASP 6.6.1", "values": {"volume": 15.49, "a": 5.72, "b": 3.334, "c": 6.496}, "minus_measured": {"volume": 0.48, "a": 0.02, "b": 0.084, "c": 0.016}, "volume_above_measured_percent": 3.2}, {"method": "PBE", "program": "our DFT code", "values": {"volume": 15.47, "a": 5.711, "b": 3.344, "c": 6.482}, "minus_measured": {"volume": 0.46, "a": 0.011, "b": 0.094, "c": 0.002}, "volume_above_measured_percent": 3.1, "vCPU_hours": 0.12, "longest_run": "Our DFT code, PBE relaxation (8 atoms, 320 k-points, 7 steps): 29 s on 4 vCPUs (Intel Xeon)"}, {"method": "PBEsol", "program": "our DFT code", "values": {"volume": 14.83, "a": 5.661, "b": 3.254, "c": 6.438}, "minus_measured": {"volume": -0.18, "a": -0.039, "b": 0.004, "c": -0.042}, "volume_above_measured_percent": -1.2, "vCPU_hours": 0.12, "longest_run": "Our DFT code, PBEsol relaxation (8 atoms, 320 k-points, 7 steps): 34 s on 4 vCPUs (Intel Xeon)"}, {"method": "PBEsol", "program": "VASP 6.6.1", "values": {"volume": 14.83, "a": 5.661, "b": 3.252, "c": 6.443}, "minus_measured": {"volume": -0.18, "a": -0.039, "b": 0.002, "c": -0.037}, "volume_above_measured_percent": -1.2}, {"method": "revPBE", "program": "our DFT code", "values": {"volume": 15.7, "a": 5.734, "b": 3.364, "c": 6.51}, "minus_measured": {"volume": 0.69, "a": 0.034, "b": 0.114, "c": 0.03}, "volume_above_measured_percent": 4.6, "vCPU_hours": 0.14, "longest_run": "Our DFT code, revPBE relaxation (8 atoms, 320 k-points, 7 steps): 34 s on 4 vCPUs (Intel Xeon)"}, {"method": "RPBE", "program": "our DFT code", "values": {"volume": 15.78, "a": 5.746, "b": 3.363, "c": 6.531}, "minus_measured": {"volume": 0.77, "a": 0.046, "b": 0.113, "c": 0.051}, "volume_above_measured_percent": 5.1, "vCPU_hours": 0.15, "longest_run": "Our DFT code, RPBE relaxation (8 atoms, 320 k-points, 7 steps): 35 s on 4 vCPUs (Intel Xeon)"}], "GGAs with dispersion forces": [{"method": "BEEF-vdW", "program": "VASP 6.6.1", "values": {"volume": 15.68, "a": 5.751, "b": 3.333, "c": 6.545}, "minus_measured": {"volume": 0.67, "a": 0.051, "b": 0.083, "c": 0.065}, "volume_above_measured_percent": 4.5}, {"method": "optB86b-vdW", "program": "VASP 6.6.1", "values": {"volume": 15.15, "a": 5.686, "b": 3.309, "c": 6.44}, "minus_measured": {"volume": 0.14, "a": -0.014, "b": 0.059, "c": -0.04}, "volume_above_measured_percent": 0.9}, {"method": "optB88-vdW", "program": "VASP 6.6.1", "values": {"volume": 15.58, "a": 5.693, "b": 3.404, "c": 6.432}, "minus_measured": {"volume": 0.57, "a": -0.007, "b": 0.154, "c": -0.048}, "volume_above_measured_percent": 3.8}, {"method": "PBE+D3", "program": "our DFT code", "values": {"volume": 14.91, "a": 5.691, "b": 3.232, "c": 6.486}, "minus_measured": {"volume": -0.1, "a": -0.009, "b": -0.018, "c": 0.006}, "volume_above_measured_percent": -0.6, "vCPU_hours": 0.14, "longest_run": "Our DFT code, PBE+D3 relaxation (8 atoms, 320 k-points, 7 steps): 35 s on 4 vCPUs (Intel Xeon)"}, {"method": "rev-vdW-DF2", "program": "VASP 6.6.1", "values": {"volume": 15.26, "a": 5.677, "b": 3.349, "c": 6.422}, "minus_measured": {"volume": 0.25, "a": -0.023, "b": 0.099, "c": -0.058}, "volume_above_measured_percent": 1.7}, {"method": "revPBE+D3", "program": "our DFT code", "values": {"volume": 14.64, "a": 5.685, "b": 3.173, "c": 6.494}, "minus_measured": {"volume": -0.37, "a": -0.015, "b": -0.077, "c": 0.014}, "volume_above_measured_percent": -2.4, "vCPU_hours": 0.15, "longest_run": "Our DFT code, revPBE+D3 relaxation (8 atoms, 320 k-points, 8 steps): 35 s on 4 vCPUs (Intel Xeon)"}, {"method": "rVV10", "program": "VASP 6.6.1", "values": {"volume": 16.02, "a": 5.743, "b": 3.432, "c": 6.5}, "minus_measured": {"volume": 1.01, "a": 0.043, "b": 0.182, "c": 0.02}, "volume_above_measured_percent": 6.7}, {"method": "vdW-DF-cx", "program": "VASP 6.6.1", "values": {"volume": 14.92, "a": 5.671, "b": 3.268, "c": 6.44}, "minus_measured": {"volume": -0.09, "a": -0.029, "b": 0.018, "c": -0.04}, "volume_above_measured_percent": -0.6}, {"method": "vdW-DF2", "program": "VASP 6.6.1", "values": {"volume": 17.52, "a": 5.775, "b": 3.719, "c": 6.527}, "minus_measured": {"volume": 2.51, "a": 0.075, "b": 0.469, "c": 0.047}, "volume_above_measured_percent": 16.8}, {"method": "vdW-DF3-opt2", "program": "VASP 6.6.1", "values": {"volume": 15.17, "a": 5.683, "b": 3.317, "c": 6.438}, "minus_measured": {"volume": 0.16, "a": -0.017, "b": 0.067, "c": -0.042}, "volume_above_measured_percent": 1.1}], "meta-GGAs": [{"method": "LAK", "program": "VASP 6.6.1", "values": {"volume": 15.7, "a": 5.754, "b": 3.324, "c": 6.567}, "minus_measured": {"volume": 0.69, "a": 0.054, "b": 0.074, "c": 0.087}, "volume_above_measured_percent": 4.6}, {"method": "MS2", "program": "VASP 6.6.1", "values": {"volume": 14.72, "a": 5.658, "b": 3.222, "c": 6.46}, "minus_measured": {"volume": -0.29, "a": -0.042, "b": -0.028, "c": -0.02}, "volume_above_measured_percent": -1.9}, {"method": "OFR2", "program": "VASP 6.6.1", "values": {"volume": 14.93, "a": 5.634, "b": 3.318, "c": 6.389}, "minus_measured": {"volume": -0.08, "a": -0.066, "b": 0.068, "c": -0.091}, "volume_above_measured_percent": -0.5}, {"method": "revTPSS", "program": "VASP 6.6.1", "values": {"volume": 14.71, "a": 5.7, "b": 3.166, "c": 6.519}, "minus_measured": {"volume": -0.3, "a": 0.0, "b": -0.084, "c": 0.039}, "volume_above_measured_percent": -2.0}, {"method": "r²SCAN", "program": "our DFT code", "values": {"volume": 15.11, "a": 5.654, "b": 3.334, "c": 6.412}, "minus_measured": {"volume": 0.1, "a": -0.046, "b": 0.084, "c": -0.068}, "volume_above_measured_percent": 0.7, "vCPU_hours": 0.11, "longest_run": "Our DFT code, r²SCAN single point with band energies (8 atoms, 360 k-points, bands at 315 k-points): 38 s on 4 vCPUs (Intel Xeon Platinum 8259CL)"}, {"method": "r²SCAN", "program": "VASP 6.6.1", "values": {"volume": 15.1, "a": 5.665, "b": 3.314, "c": 6.435}, "minus_measured": {"volume": 0.09, "a": -0.035, "b": 0.064, "c": -0.045}, "volume_above_measured_percent": 0.6}, {"method": "r²SCAN", "program": "ABINIT 10.8.3", "values": {"volume": 15.19, "a": 5.66, "b": 3.347, "c": 6.418}, "minus_measured": {"volume": 0.18, "a": -0.04, "b": 0.097, "c": -0.062}, "volume_above_measured_percent": 1.3}, {"method": "r²SCAN+D3", "program": "our DFT code", "values": {"volume": 14.85, "a": 5.647, "b": 3.275, "c": 6.423}, "minus_measured": {"volume": -0.16, "a": -0.053, "b": 0.025, "c": -0.057}, "volume_above_measured_percent": -1.0, "vCPU_hours": 0.17, "longest_run": "Our DFT code, r²SCAN+D3 single point (8 atoms, 270 k-points, spin-polarised, light settings): 21 s on 4 vCPUs (Intel Xeon)"}, {"method": "r²SCAN+D4", "program": "our DFT code", "values": {"volume": 14.93, "a": 5.649, "b": 3.292, "c": 6.421}, "minus_measured": {"volume": -0.08, "a": -0.051, "b": 0.042, "c": -0.059}, "volume_above_measured_percent": -0.5, "vCPU_hours": 0.2, "longest_run": "Our DFT code, r²SCAN+D4 single point (8 atoms, 756 k-points): 25 s on 4 vCPUs (Intel Xeon)"}, {"method": "r²SCAN+rVV10", "program": "our DFT code", "values": {"volume": 14.93, "a": 5.652, "b": 3.288, "c": 6.425}, "minus_measured": {"volume": -0.08, "a": -0.048, "b": 0.038, "c": -0.055}, "volume_above_measured_percent": -0.5, "vCPU_hours": 0.18, "longest_run": "Our DFT code, r²SCAN+rVV10 single point (8 atoms, 756 k-points): 26 s on 4 vCPUs (Intel Xeon)"}, {"method": "r²SCAN-L", "program": "VASP 6.6.1", "values": {"volume": 15.4, "a": 5.69, "b": 3.351, "c": 6.463}, "minus_measured": {"volume": 0.39, "a": -0.01, "b": 0.101, "c": -0.017}, "volume_above_measured_percent": 2.7}, {"method": "SCAN", "program": "VASP 6.6.1", "values": {"volume": 14.81, "a": 5.635, "b": 3.281, "c": 6.408}, "minus_measured": {"volume": -0.2, "a": -0.065, "b": 0.031, "c": -0.072}, "volume_above_measured_percent": -1.3}], "hybrid functionals": [{"method": "B3LYP", "program": "our DFT code", "values": {"volume": 15.78, "a": 5.702, "b": 3.424, "c": 6.468}, "minus_measured": {"volume": 0.77, "a": 0.002, "b": 0.174, "c": -0.012}, "volume_above_measured_percent": 5.2, "vCPU_hours": 3.8, "longest_run": "Our DFT code, B3LYP single point (8 atoms, 108 k-points, spin-polarised): 6.0 min on 16 vCPUs (Intel Xeon)"}, {"method": "HSE06", "program": "our DFT code", "values": {"volume": 14.82, "a": 5.665, "b": 3.239, "c": 6.462}, "minus_measured": {"volume": -0.19, "a": -0.035, "b": -0.011, "c": -0.018}, "volume_above_measured_percent": -1.2, "vCPU_hours": 2.1, "longest_run": "Our DFT code, HSE06 relaxation (8 atoms, 108 k-points, 6 steps): 4.3 min on 16 vCPUs (Intel Xeon)"}, {"method": "HSE06", "program": "VASP 6.6.1", "values": {"volume": 15.01, "a": 5.593, "b": 3.454, "c": 6.215}, "minus_measured": {"volume": 0.0, "a": -0.107, "b": 0.204, "c": -0.265}, "volume_above_measured_percent": 0.0}, {"method": "HSE06+D3", "program": "our DFT code", "values": {"volume": 14.24, "a": 5.623, "b": 3.159, "c": 6.415}, "minus_measured": {"volume": -0.77, "a": -0.077, "b": -0.091, "c": -0.065}, "volume_above_measured_percent": -5.1, "vCPU_hours": 1.4, "longest_run": "Our DFT code, HSE06+D3 relaxation (8 atoms, 108 k-points, 6 steps): 2.0 min on 16 vCPUs (AMD EPYC)"}, {"method": "HSEsol", "program": "our DFT code", "values": {"volume": 14.47, "a": 5.628, "b": 3.206, "c": 6.418}, "minus_measured": {"volume": -0.54, "a": -0.072, "b": -0.044, "c": -0.062}, "volume_above_measured_percent": -3.5, "vCPU_hours": 1.8, "longest_run": "Our DFT code, HSEsol relaxation (8 atoms, 108 k-points, 6 steps): 3.0 min on 16 vCPUs (AMD EPYC)"}, {"method": "PBE0", "program": "our DFT code", "values": {"volume": 14.8, "a": 5.671, "b": 3.229, "c": 6.467}, "minus_measured": {"volume": -0.21, "a": -0.029, "b": -0.021, "c": -0.013}, "volume_above_measured_percent": -1.4, "vCPU_hours": 3.7, "longest_run": "Our DFT code, PBE0 relaxation (8 atoms, 108 k-points, 7 steps): 6.0 min on 16 vCPUs (Intel Xeon)"}, {"method": "r²SCAN0", "program": "our DFT code", "values": {"volume": 14.61, "a": 5.64, "b": 3.221, "c": 6.432}, "minus_measured": {"volume": -0.4, "a": -0.06, "b": -0.029, "c": -0.048}, "volume_above_measured_percent": -2.7, "vCPU_hours": 2.3, "longest_run": "Our DFT code, r²SCAN0 relaxation (8 atoms, 108 k-points, 6 steps): 2.6 min on 16 vCPUs (AMD EPYC)"}, {"method": "r²SCANh", "program": "our DFT code", "values": {"volume": 14.87, "a": 5.656, "b": 3.265, "c": 6.442}, "minus_measured": {"volume": -0.14, "a": -0.044, "b": 0.015, "c": -0.038}, "volume_above_measured_percent": -0.9, "vCPU_hours": 2.2, "longest_run": "Our DFT code, r²SCANh single point (8 atoms, 108 k-points, spin-polarised): 3.1 min on 16 vCPUs (Intel Xeon)"}]}}